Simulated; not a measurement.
{"formula": "Tl3AsS4", "space_group": "Pnma", "property": "cell", "units": {"volume": "Å³ per atom", "a": "Å", "b": "Å", "c": "Å"}, "notes": ["The measured volume is a single paper's, mostly at room temperature, and other papers' can differ from it by 1 or 2%.", "A calculated cell leaves out zero-point and thermal expansion, unless its method names them.", "The starting structure is a measured one from the Crystallography Open Database, with 32 atoms in the primitive cell.", "A method without structure_from relaxed the crystal itself. Its time sums all of its runs on this crystal, with any search of magnetic orders. A method with structure_from starts from that ground state, whose runs its time leaves out, and so does one with relaxed_again_from, which then relaxes the crystal by its own method. Runs on elements and free atoms, which many crystals share, are mostly left out too. Machines differ, so like runs' times can differ severalfold. K-points are counted before symmetry."], "caution": "Some of these results are doubtful; see the notes after them.", "measured": [{"quantity": "volume", "value": 27.39, "conditions": "at an unlisted temperature", "source": "Wilson et al., American Mineralogist 78, 1096, 1993; COD 9001566"}, {"quantity": "a", "value": 8.894, "conditions": "at an unlisted temperature", "source": "Wilson et al., American Mineralogist 78, 1096, 1993; COD 9001566"}, {"quantity": "b", "value": 10.855, "conditions": "at an unlisted temperature", "source": "Wilson et al., American Mineralogist 78, 1096, 1993; COD 9001566"}, {"quantity": "c", "value": 9.079, "conditions": "at an unlisted temperature", "source": "Wilson et al., American Mineralogist 78, 1096, 1993; COD 9001566"}], "calculated": {"the local density approximation": [{"method": "LDA", "program": "our DFT code", "values": {"volume": 24.98, "a": 8.629, "b": 10.44, "c": 8.872}, "minus_measured": {"volume": -2.41, "a": -0.265, "b": -0.415, "c": -0.207}, "volume_above_measured_percent": -8.8, "vCPU_hours": 0.64, "longest_run": "Our DFT code, LDA relaxation (32 atoms, 36 k-points, 5 steps): 28 s on 16 vCPUs (Intel Xeon)"}], "GGAs": [{"method": "AM05", "program": "VASP 6.6.1", "values": {"volume": 28.35, "a": 9.103, "b": 10.866, "c": 9.171}, "minus_measured": {"volume": 0.96, "a": 0.209, "b": 0.011, "c": 0.092}, "volume_above_measured_percent": 3.5}, {"method": "BLYP", "program": "our DFT code", "caution": "Some of these results are doubtful; see the notes after them.", "values": {"volume": 35.98}, "minus_measured": {"volume": 8.59}, "volume_above_measured_percent": 31.3, "vCPU_hours": 0.78, "longest_run": "Our DFT code, BLYP single point (32 atoms, 18 k-points, spin-polarised): 91 s on 4 vCPUs (Intel Xeon)"}, {"method": "PBE", "program": "VASP 6.6.1", "values": {"volume": 30.31, "a": 9.312, "b": 11.14, "c": 9.35}, "minus_measured": {"volume": 2.92, "a": 0.418, "b": 0.285, "c": 0.271}, "volume_above_measured_percent": 10.7}, {"method": "PBE", "program": "our DFT code", "values": {"volume": 30.3, "a": 9.307, "b": 11.143, "c": 9.349}, "minus_measured": {"volume": 2.91, "a": 0.413, "b": 0.288, "c": 0.27}, "volume_above_measured_percent": 10.6, "vCPU_hours": 0.36, "longest_run": "Our DFT code, PBE single point (32 atoms, 18 k-points, spin-polarised): 30 s on 4 vCPUs (AMD EPYC)"}, {"method": "PBEsol", "program": "our DFT code", "values": {"volume": 26.59, "a": 8.82, "b": 10.676, "c": 9.035}, "minus_measured": {"volume": -0.8, "a": -0.074, "b": -0.179, "c": -0.044}, "volume_above_measured_percent": -2.9, "vCPU_hours": 0.32, "longest_run": "Our DFT code, PBEsol single point (32 atoms, 18 k-points, spin-polarised): 30 s on 4 vCPUs (AMD EPYC)"}, {"method": "PBEsol", "program": "VASP 6.6.1", "values": {"volume": 26.61, "a": 8.833, "b": 10.671, "c": 9.035}, "minus_measured": {"volume": -0.78, "a": -0.061, "b": -0.184, "c": -0.044}, "volume_above_measured_percent": -2.8}, {"method": "revPBE", "program": "our DFT code", "caution": "Some of these results are doubtful; see the notes after them.", "values": {"volume": 35.5}, "minus_measured": {"volume": 8.11}, "volume_above_measured_percent": 29.6, "vCPU_hours": 0.85, "longest_run": "Our DFT code, revPBE relaxation (32 atoms, 18 k-points, 11 steps): 1.9 min on 16 vCPUs (Intel Xeon)"}, {"method": "RPBE", "program": "our DFT code", "caution": "Some of these results are doubtful; see the notes after them.", "values": {"volume": 37.41}, "minus_measured": {"volume": 10.02}, "volume_above_measured_percent": 36.6, "vCPU_hours": 0.58, "longest_run": "Our DFT code, RPBE relaxation (32 atoms, 18 k-points, 11 steps): 60 s on 16 vCPUs (Intel Xeon)"}], "GGAs with dispersion forces": [{"method": "BEEF-vdW", "program": "VASP 6.6.1", "values": {"volume": 31.78, "a": 9.391, "b": 11.412, "c": 9.489}, "minus_measured": {"volume": 4.39, "a": 0.497, "b": 0.557, "c": 0.41}, "volume_above_measured_percent": 16.0}, {"method": "optB86b-vdW", "program": "VASP 6.6.1", "values": {"volume": 27.45, "a": 8.906, "b": 10.811, "c": 9.123}, "minus_measured": {"volume": 0.06, "a": 0.012, "b": -0.044, "c": 0.044}, "volume_above_measured_percent": 0.2}, {"method": "optB88-vdW", "program": "VASP 6.6.1", "values": {"volume": 28.22, "a": 8.99, "b": 10.921, "c": 9.199}, "minus_measured": {"volume": 0.83, "a": 0.096, "b": 0.066, "c": 0.12}, "volume_above_measured_percent": 3.0}, {"method": "PBE+D3", "program": "our DFT code", "caution": "Some of these results are doubtful; see the notes after them.", "values": {"volume": 29.41, "a": 9.058, "b": 11.086, "c": 9.373}, "minus_measured": {"volume": 2.02, "a": 0.164, "b": 0.231, "c": 0.294}, "volume_above_measured_percent": 7.4, "vCPU_hours": 0.54, "longest_run": "Our DFT code, PBE+D3 single point (32 atoms, 18 k-points, spin-polarised): 92 s on 4 vCPUs (Intel Xeon)", "notes_on_the_results": {"notes": ["D3's coefficients change steeply with this crystal's size, which may have given it a false cell, energy, modulus or magnetic order."]}}, {"method": "rev-vdW-DF2", "program": "VASP 6.6.1", "values": {"volume": 27.74, "a": 8.933, "b": 10.858, "c": 9.152}, "minus_measured": {"volume": 0.35, "a": 0.039, "b": 0.003, "c": 0.073}, "volume_above_measured_percent": 1.3}, {"method": "revPBE+D3", "program": "our DFT code", "caution": "Some of these results are doubtful; see the notes after them.", "values": {"volume": 32.81, "a": 9.193, "b": 11.902, "c": 9.594}, "minus_measured": {"volume": 5.42, "a": 0.299, "b": 1.047, "c": 0.515}, "volume_above_measured_percent": 19.8, "vCPU_hours": 0.5, "longest_run": "Our DFT code, revPBE+D3 single point (32 atoms, 18 k-points, spin-polarised): 36 s on 4 vCPUs (AMD EPYC)", "notes_on_the_results": {"notes": ["D3's coefficients change steeply with this crystal's size, which may have given it a false cell, energy, modulus or magnetic order."]}}, {"method": "rVV10", "program": "VASP 6.6.1", "values": {"volume": 28.29, "a": 8.996, "b": 10.925, "c": 9.213}, "minus_measured": {"volume": 0.9, "a": 0.102, "b": 0.07, "c": 0.134}, "volume_above_measured_percent": 3.3}, {"method": "vdW-DF-cx", "program": "VASP 6.6.1", "values": {"volume": 26.72, "a": 8.826, "b": 10.704, "c": 9.052}, "minus_measured": {"volume": -0.67, "a": -0.068, "b": -0.151, "c": -0.027}, "volume_above_measured_percent": -2.4}, {"method": "vdW-DF2", "program": "VASP 6.6.1", "values": {"volume": 32.02, "a": 9.384, "b": 11.407, "c": 9.573}, "minus_measured": {"volume": 4.63, "a": 0.49, "b": 0.552, "c": 0.494}, "volume_above_measured_percent": 16.9}, {"method": "vdW-DF3-opt2", "program": "VASP 6.6.1", "values": {"volume": 27.36, "a": 8.888, "b": 10.805, "c": 9.118}, "minus_measured": {"volume": -0.03, "a": -0.006, "b": -0.05, "c": 0.039}, "volume_above_measured_percent": -0.1}], "meta-GGAs": [{"method": "LAK", "program": "VASP 6.6.1", "values": {"volume": 30.71, "a": 9.216, "b": 11.307, "c": 9.43}, "minus_measured": {"volume": 3.32, "a": 0.322, "b": 0.452, "c": 0.351}, "volume_above_measured_percent": 12.1}, {"method": "MS2", "program": "VASP 6.6.1", "values": {"volume": 27.9, "a": 9.023, "b": 10.829, "c": 9.135}, "minus_measured": {"volume": 0.51, "a": 0.129, "b": -0.026, "c": 0.056}, "volume_above_measured_percent": 1.8}, {"method": "OFR2", "program": "VASP 6.6.1", "values": {"volume": 27.14, "a": 8.907, "b": 10.747, "c": 9.074}, "minus_measured": {"volume": -0.25, "a": 0.013, "b": -0.108, "c": -0.005}, "volume_above_measured_percent": -0.9}, {"method": "revTPSS", "program": "VASP 6.6.1", "values": {"volume": 27.71, "a": 8.964, "b": 10.795, "c": 9.163}, "minus_measured": {"volume": 0.32, "a": 0.07, "b": -0.06, "c": 0.084}, "volume_above_measured_percent": 1.2}, {"method": "r²SCAN", "program": "our DFT code", "values": {"volume": 28.54, "a": 9.052, "b": 10.965, "c": 9.199}, "minus_measured": {"volume": 1.15, "a": 0.158, "b": 0.11, "c": 0.12}, "volume_above_measured_percent": 4.2, "vCPU_hours": 0.46, "longest_run": "Our DFT code, r²SCAN single point (32 atoms, 18 k-points, spin-polarised): 26 s on 16 vCPUs (Intel Xeon)"}, {"method": "r²SCAN", "program": "VASP 6.6.1", "values": {"volume": 28.54, "a": 9.054, "b": 10.962, "c": 9.203}, "minus_measured": {"volume": 1.15, "a": 0.16, "b": 0.107, "c": 0.124}, "volume_above_measured_percent": 4.2}, {"method": "r²SCAN", "program": "ABINIT 10.8.3", "values": {"volume": 28.58, "a": 9.053, "b": 10.973, "c": 9.205}, "minus_measured": {"volume": 1.19, "a": 0.159, "b": 0.118, "c": 0.126}, "volume_above_measured_percent": 4.3}, {"method": "r²SCAN+D3", "program": "our DFT code", "caution": "Some of these results are doubtful; see the notes after them.", "values": {"volume": 28.94, "a": 9.029, "b": 11.066, "c": 9.27}, "minus_measured": {"volume": 1.55, "a": 0.135, "b": 0.211, "c": 0.191}, "volume_above_measured_percent": 5.7, "vCPU_hours": 0.5, "longest_run": "Our DFT code, r²SCAN+D3 relaxation (32 atoms, 18 k-points, 17 steps): 47 s on 16 vCPUs (AMD EPYC)", "notes_on_the_results": {"notes": ["D3's coefficients change steeply with this crystal's size, which may have given it a false cell, energy, modulus or magnetic order."]}}, {"method": "r²SCAN+D4", "program": "our DFT code", "values": {"volume": 28.01, "a": 8.972, "b": 10.883, "c": 9.178}, "minus_measured": {"volume": 0.62, "a": 0.078, "b": 0.028, "c": 0.099}, "volume_above_measured_percent": 2.2, "vCPU_hours": 0.55, "longest_run": "Our DFT code, r²SCAN+D4 single point with band energies (32 atoms, 3×3×3 k-mesh, bands at 49 k-points): 27 s on 16 vCPUs (AMD EPYC)"}, {"method": "r²SCAN+rVV10", "program": "our DFT code", "values": {"volume": 27.2, "a": 8.889, "b": 10.781, "c": 9.083}, "minus_measured": {"volume": -0.19, "a": -0.005, "b": -0.074, "c": 0.004}, "volume_above_measured_percent": -0.7, "vCPU_hours": 0.45, "longest_run": "Our DFT code, r²SCAN+rVV10 relaxation (32 atoms, 18 k-points, 9 steps): 24 s on 16 vCPUs (AMD EPYC)"}, {"method": "r²SCAN-L", "program": "VASP 6.6.1", "values": {"volume": 28.83, "a": 9.072, "b": 11.007, "c": 9.238}, "minus_measured": {"volume": 1.44, "a": 0.178, "b": 0.152, "c": 0.159}, "volume_above_measured_percent": 5.2}, {"method": "SCAN", "program": "VASP 6.6.1", "values": {"volume": 28.17, "a": 9.008, "b": 10.914, "c": 9.169}, "minus_measured": {"volume": 0.78, "a": 0.114, "b": 0.059, "c": 0.09}, "volume_above_measured_percent": 2.8}], "hybrid functionals": [{"method": "B3LYP", "program": "our DFT code", "caution": "Some of these results are doubtful; see the notes after them.", "values": {"volume": 33.86, "a": 9.776, "b": 11.602, "c": 9.553}, "minus_measured": {"volume": 6.47, "a": 0.882, "b": 0.747, "c": 0.474}, "volume_above_measured_percent": 23.6, "vCPU_hours": 3.4, "longest_run": "Our DFT code, r²SCAN single point with band energies (32 atoms, 8 k-points, bands at 47 k-points): 2.1 min on 16 vCPUs (Intel Xeon)"}, {"method": "HSE06", "program": "our DFT code", "values": {"volume": 29.87, "a": 9.223, "b": 11.137, "c": 9.307}, "minus_measured": {"volume": 2.48, "a": 0.329, "b": 0.282, "c": 0.228}, "volume_above_measured_percent": 9.1, "vCPU_hours": 2.6, "longest_run": "Our DFT code, HSE06 relaxation (32 atoms, 8 k-points, 7 steps): 2.2 min on 32 vCPUs (AMD EPYC)"}, {"method": "HSE06", "program": "VASP 6.6.1", "values": {"volume": 29.92, "a": 9.284, "b": 11.092, "c": 9.297}, "minus_measured": {"volume": 2.53, "a": 0.39, "b": 0.237, "c": 0.218}, "volume_above_measured_percent": 9.2}, {"method": "HSE06+D3", "program": "our DFT code", "values": {"volume": 26.42, "a": 8.79, "b": 10.656, "c": 9.026}, "minus_measured": {"volume": -0.97, "a": -0.104, "b": -0.199, "c": -0.053}, "volume_above_measured_percent": -3.5, "vCPU_hours": 1.9, "longest_run": "Our DFT code, HSE06 single point with band energies (32 atoms, 8 k-points, bands at 2 k-points): 78 s on 32 vCPUs (Intel Xeon)"}, {"method": "HSEsol", "program": "our DFT code", "values": {"volume": 27.19, "a": 8.906, "b": 10.768, "c": 9.072}, "minus_measured": {"volume": -0.2, "a": 0.012, "b": -0.087, "c": -0.007}, "volume_above_measured_percent": -0.7, "vCPU_hours": 7.8, "longest_run": "Our DFT code, HSEsol relaxation (32 atoms, 8 k-points, 5 steps): 10 min on 32 vCPUs (AMD EPYC)"}, {"method": "PBE0", "program": "our DFT code", "values": {"volume": 29.74, "a": 9.204, "b": 11.12, "c": 9.299}, "minus_measured": {"volume": 2.35, "a": 0.31, "b": 0.265, "c": 0.22}, "volume_above_measured_percent": 8.6, "vCPU_hours": 2.3, "longest_run": "Our DFT code, PBE0 relaxation (32 atoms, 8 k-points, 7 steps): 1.7 min on 32 vCPUs (AMD EPYC)"}, {"method": "r²SCAN0", "program": "our DFT code", "values": {"volume": 28.72, "a": 9.048, "b": 11.02, "c": 9.218}, "minus_measured": {"volume": 1.33, "a": 0.154, "b": 0.165, "c": 0.139}, "volume_above_measured_percent": 4.9, "vCPU_hours": 4.5, "longest_run": "Our DFT code, r²SCAN0 relaxation (32 atoms, 8 k-points, 5 steps): 4.7 min on 32 vCPUs (Intel Xeon)"}, {"method": "r²SCANh", "program": "our DFT code", "values": {"volume": 28.6, "a": 9.05, "b": 10.982, "c": 9.209}, "minus_measured": {"volume": 1.21, "a": 0.156, "b": 0.127, "c": 0.13}, "volume_above_measured_percent": 4.4, "vCPU_hours": 1.7, "longest_run": "Our DFT code, r²SCANh relaxation (32 atoms, 8 k-points, 5 steps): 79 s on 32 vCPUs (AMD EPYC)"}]}, "notes_on_the_results": {"notes_on_several_methods": [{"methods": ["BLYP", "revPBE", "RPBE", "B3LYP"], "note": "Its relaxation moved far from the starting structure, so its bonding may differ from the real crystal's."}]}}